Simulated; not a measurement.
{"formula": "Mg2Si", "space_group": "Fm-3m", "property": "optical phonons", "units": {"highest phonon at Γ without LO–TO splitting": "cm⁻¹"}, "notes": ["A measured frequency includes anharmonicity, which a harmonic one leaves out, and a mode that the measurement doesn't see can lie higher.", "The starting structure is a measured one from the Crystallography Open Database, with 3 atoms in the primitive cell.", "A method without structure_from relaxed the crystal itself. Its time sums all of its runs on this crystal, with any search of magnetic orders. A method with structure_from starts from that ground state, whose runs its time leaves out, and so does one with relaxed_again_from, which then relaxes the crystal by its own method. Runs on elements and free atoms, which many crystals share, are mostly left out too. Machines differ, so like runs' times can differ severalfold. K-points are counted before symmetry."], "measured": [{"quantity": "highest zone-centre phonon that isn't an LO mode", "value": 267, "conditions": "at 300 K", "source": "quoted from Madelung, Semiconductors: Data Handbook, 2004"}], "calculated": {"learned potentials": [{"method": "PET-MAD, harmonic, on a structure that the potential relaxed and DFT didn't", "program": "the learned potential PET-MAD", "relaxed_again_from": "r²SCAN", "calculation": "harmonic phonons in a learned potential", "values": {"highest phonon at Γ without LO–TO splitting": 283}, "minus_measured": {"highest phonon at Γ without LO–TO splitting": 16}, "vCPU_hours": 0.026, "longest_run": "phonopy, phonon spectrum and thermal properties from given force constants (3 atoms): 2 s on 4 vCPUs (AMD EPYC)"}, {"method": "PET-OMAD, harmonic, on a structure that the potential relaxed and DFT didn't", "program": "the learned potential PET-OMAD", "relaxed_again_from": "r²SCAN", "calculation": "harmonic phonons in a learned potential", "values": {"highest phonon at Γ without LO–TO splitting": 279}, "minus_measured": {"highest phonon at Γ without LO–TO splitting": 12}, "vCPU_hours": 0.027, "longest_run": "phonopy, phonon spectrum and thermal properties from given force constants (3 atoms): 2 s on 4 vCPUs (AMD EPYC)"}, {"method": "PET-OMat, harmonic, on a structure that the potential relaxed and DFT didn't", "program": "the learned potential PET-OMat", "relaxed_again_from": "r²SCAN", "calculation": "harmonic phonons in a learned potential", "values": {"highest phonon at Γ without LO–TO splitting": 276}, "minus_measured": {"highest phonon at Γ without LO–TO splitting": 9}, "vCPU_hours": 0.03, "longest_run": "phonopy, phonon spectrum and thermal properties from given force constants (3 atoms): 2 s on 4 vCPUs (AMD EPYC)"}], "the local density approximation": [{"method": "LDA", "program": "our DFT code", "structure_from": "LDA", "calculation": "lattice dynamics at Γ", "values": {"highest phonon at Γ without LO–TO splitting": 287}, "minus_measured": {"highest phonon at Γ without LO–TO splitting": 20}, "vCPU_hours": 0.026, "longest_run": "Our DFT code, LDA DFPT Γ-point phonons with their ground state (3 atoms, 6×6×6 k-mesh): 23 s on 4 vCPUs (Intel Xeon)"}], "GGAs": [{"method": "AM05", "program": "VASP 6.6.1", "structure_from": "AM05", "calculation": "lattice dynamics at Γ", "values": {"highest phonon at Γ without LO–TO splitting": 281}, "minus_measured": {"highest phonon at Γ without LO–TO splitting": 14}}, {"method": "BLYP", "program": "our DFT code", "structure_from": "BLYP", "calculation": "lattice dynamics at Γ", "values": {"highest phonon at Γ without LO–TO splitting": 250}, "minus_measured": {"highest phonon at Γ without LO–TO splitting": -17}, "vCPU_hours": 0.0067, "longest_run": "Our DFT code, BLYP DFPT Γ-point phonons with their ground state (3 atoms, 6×6×6 k-mesh): 6 s on 4 vCPUs (Intel Xeon)"}, {"method": "PBE", "program": "our DFT code", "structure_from": "PBE", "calculation": "lattice dynamics at Γ", "values": {"highest phonon at Γ without LO–TO splitting": 272}, "minus_measured": {"highest phonon at Γ without LO–TO splitting": 5}, "vCPU_hours": 0.0033, "longest_run": "Our DFT code, PBE DFPT Γ-point phonons with their ground state (3 atoms, 6×6×6 k-mesh): 3 s on 4 vCPUs (Intel Xeon)"}, {"method": "PBEsol", "program": "our DFT code", "structure_from": "PBEsol", "calculation": "lattice dynamics at Γ", "values": {"highest phonon at Γ without LO–TO splitting": 280}, "minus_measured": {"highest phonon at Γ without LO–TO splitting": 13}, "vCPU_hours": 0.0022, "longest_run": "Our DFT code, PBEsol DFPT Γ-point phonons with their ground state (3 atoms, 6×6×6 k-mesh): 2 s on 4 vCPUs (Intel Xeon)"}, {"method": "PBEsol, harmonic, on the crystal relaxed again in that", "program": "our DFT code", "relaxed_again_from": "r²SCAN", "calculation": "harmonic phonons", "caution": "Some of these results are doubtful; see the notes after them.", "values": {"highest phonon at Γ without LO–TO splitting": 281}, "minus_measured": {"highest phonon at Γ without LO–TO splitting": 14}, "vCPU_hours": 2.0, "longest_run": "Our DFT code, PBEsol single point (12 atoms, 1,024 k-points): 69 s on 16 vCPUs (Intel Xeon)", "notes_on_the_results": {"notes": ["The band gap in PBEsol is too small for Born charges, so the LO–TO splitting is left out near Γ, and the top of each band of modes may be too low."]}}, {"method": "revPBE", "program": "our DFT code", "structure_from": "revPBE", "calculation": "lattice dynamics at Γ", "values": {"highest phonon at Γ without LO–TO splitting": 266}, "minus_measured": {"highest phonon at Γ without LO–TO splitting": -1}, "vCPU_hours": 0.0078, "longest_run": "Our DFT code, revPBE DFPT Γ-point phonons with their ground state (3 atoms, 6×6×6 k-mesh): 7 s on 4 vCPUs (Intel Xeon)"}, {"method": "RPBE", "program": "our DFT code", "structure_from": "RPBE", "calculation": "lattice dynamics at Γ", "values": {"highest phonon at Γ without LO–TO splitting": 265}, "minus_measured": {"highest phonon at Γ without LO–TO splitting": -2}, "vCPU_hours": 0.026, "longest_run": "Our DFT code, RPBE DFPT Γ-point phonons with their ground state (3 atoms, 6×6×6 k-mesh): 23 s on 4 vCPUs (Intel Xeon)"}], "GGAs with dispersion forces": [{"method": "BEEF-vdW", "program": "VASP 6.6.1", "structure_from": "BEEF-vdW", "calculation": "lattice dynamics at Γ", "values": {"highest phonon at Γ without LO–TO splitting": 275}, "minus_measured": {"highest phonon at Γ without LO–TO splitting": 8}}, {"method": "optB86b-vdW", "program": "VASP 6.6.1", "structure_from": "optB86b-vdW", "calculation": "lattice dynamics at Γ", "values": {"highest phonon at Γ without LO–TO splitting": 277}, "minus_measured": {"highest phonon at Γ without LO–TO splitting": 10}}, {"method": "optB88-vdW", "program": "VASP 6.6.1", "structure_from": "optB88-vdW", "calculation": "lattice dynamics at Γ", "values": {"highest phonon at Γ without LO–TO splitting": 270}, "minus_measured": {"highest phonon at Γ without LO–TO splitting": 3}}, {"method": "PBE+D3", "program": "our DFT code", "structure_from": "PBE+D3", "calculation": "lattice dynamics at Γ", "values": {"highest phonon at Γ without LO–TO splitting": 294}, "minus_measured": {"highest phonon at Γ without LO–TO splitting": 27}, "vCPU_hours": 0.0033, "longest_run": "Our DFT code, PBE+D3 DFPT Γ-point phonons with their ground state (3 atoms, 6×6×6 k-mesh): 3 s on 4 vCPUs (Intel Xeon)"}, {"method": "rev-vdW-DF2", "program": "VASP 6.6.1", "structure_from": "rev-vdW-DF2", "calculation": "lattice dynamics at Γ", "values": {"highest phonon at Γ without LO–TO splitting": 275}, "minus_measured": {"highest phonon at Γ without LO–TO splitting": 8}}, {"method": "revPBE+D3", "program": "our DFT code", "structure_from": "revPBE+D3", "calculation": "lattice dynamics at Γ", "values": {"highest phonon at Γ without LO–TO splitting": 308}, "minus_measured": {"highest phonon at Γ without LO–TO splitting": 41}, "vCPU_hours": 0.0022, "longest_run": "Our DFT code, revPBE+D3 DFPT Γ-point phonons with their ground state (3 atoms, 6×6×6 k-mesh): 2 s on 4 vCPUs (Intel Xeon)"}, {"method": "rVV10", "program": "VASP 6.6.1", "structure_from": "rVV10", "calculation": "lattice dynamics at Γ", "values": {"highest phonon at Γ without LO–TO splitting": 266}, "minus_measured": {"highest phonon at Γ without LO–TO splitting": -1}}, {"method": "vdW-DF-cx", "program": "VASP 6.6.1", "structure_from": "vdW-DF-cx", "calculation": "lattice dynamics at Γ", "values": {"highest phonon at Γ without LO–TO splitting": 277}, "minus_measured": {"highest phonon at Γ without LO–TO splitting": 10}}, {"method": "vdW-DF2", "program": "VASP 6.6.1", "structure_from": "vdW-DF2", "calculation": "lattice dynamics at Γ", "values": {"highest phonon at Γ without LO–TO splitting": 246}, "minus_measured": {"highest phonon at Γ without LO–TO splitting": -21}}, {"method": "vdW-DF3-opt2", "program": "VASP 6.6.1", "structure_from": "vdW-DF3-opt2", "calculation": "lattice dynamics at Γ", "values": {"highest phonon at Γ without LO–TO splitting": 276}, "minus_measured": {"highest phonon at Γ without LO–TO splitting": 9}}], "meta-GGAs": [{"method": "LAK", "program": "VASP 6.6.1", "structure_from": "LAK", "calculation": "lattice dynamics at Γ", "values": {"highest phonon at Γ without LO–TO splitting": 294}, "minus_measured": {"highest phonon at Γ without LO–TO splitting": 27}}, {"method": "MS2", "program": "VASP 6.6.1", "structure_from": "MS2", "calculation": "lattice dynamics at Γ", "values": {"highest phonon at Γ without LO–TO splitting": 284}, "minus_measured": {"highest phonon at Γ without LO–TO splitting": 17}}, {"method": "revTPSS", "program": "VASP 6.6.1", "structure_from": "revTPSS", "calculation": "lattice dynamics at Γ", "values": {"highest phonon at Γ without LO–TO splitting": 281}, "minus_measured": {"highest phonon at Γ without LO–TO splitting": 14}}, {"method": "r²SCAN", "program": "our DFT code", "structure_from": "r²SCAN", "calculation": "lattice dynamics at Γ", "values": {"highest phonon at Γ without LO–TO splitting": 284}, "minus_measured": {"highest phonon at Γ without LO–TO splitting": 17}, "vCPU_hours": 0.0078, "longest_run": "Our DFT code, r²SCAN DFPT Γ-point phonons with their ground state (3 atoms, 6×6×6 k-mesh): 7 s on 4 vCPUs (Intel Xeon)"}, {"method": "r²SCAN+D3", "program": "our DFT code", "structure_from": "r²SCAN+D3", "calculation": "lattice dynamics at Γ", "values": {"highest phonon at Γ without LO–TO splitting": 294}, "minus_measured": {"highest phonon at Γ without LO–TO splitting": 27}, "vCPU_hours": 0.026, "longest_run": "Our DFT code, r²SCAN+D3 DFPT Γ-point phonons with their ground state (3 atoms, 6×6×6 k-mesh): 23 s on 4 vCPUs (Intel Xeon)"}, {"method": "r²SCAN+D4", "program": "our DFT code", "structure_from": "r²SCAN+D4", "calculation": "lattice dynamics at Γ", "values": {"highest phonon at Γ without LO–TO splitting": 289}, "minus_measured": {"highest phonon at Γ without LO–TO splitting": 22}, "vCPU_hours": 0.0044, "longest_run": "Our DFT code, r²SCAN+D4 finite-difference Γ-point phonons with their ground state (3 atoms, 6×6×6 k-mesh): 4 s on 4 vCPUs (Intel Xeon)"}, {"method": "r²SCAN+rVV10", "program": "our DFT code", "structure_from": "r²SCAN+rVV10", "calculation": "lattice dynamics at Γ", "values": {"highest phonon at Γ without LO–TO splitting": 287}, "minus_measured": {"highest phonon at Γ without LO–TO splitting": 20}, "vCPU_hours": 0.013, "longest_run": "Our DFT code, r²SCAN+rVV10 finite-difference Γ-point phonons with their ground state (3 atoms, 6×6×6 k-mesh): 12 s on 4 vCPUs (Intel Xeon)"}, {"method": "r²SCAN, harmonic", "program": "our DFT code", "structure_from": "r²SCAN", "calculation": "harmonic phonons", "values": {"highest phonon at Γ without LO–TO splitting": 285}, "minus_measured": {"highest phonon at Γ without LO–TO splitting": 18}, "vCPU_hours": 4.1, "longest_run": "Our DFT code, r²SCAN single point (24 atoms, 128 k-points): 1.9 min on 16 vCPUs (Intel Xeon)"}, {"method": "SCAN", "program": "VASP 6.6.1", "structure_from": "SCAN", "calculation": "lattice dynamics at Γ", "values": {"highest phonon at Γ without LO–TO splitting": 289}, "minus_measured": {"highest phonon at Γ without LO–TO splitting": 22}}], "hybrid functionals": [{"method": "B3LYP", "program": "our DFT code", "structure_from": "B3LYP", "calculation": "lattice dynamics at Γ", "values": {"highest phonon at Γ without LO–TO splitting": 264}, "minus_measured": {"highest phonon at Γ without LO–TO splitting": -3}, "vCPU_hours": 0.12, "longest_run": "Our DFT code, B3LYP DFPT Γ-point phonons with their ground state (3 atoms, 6×6×6 k-mesh): 26 s on 16 vCPUs (Intel Xeon)"}, {"method": "HSE06", "program": "our DFT code", "structure_from": "HSE06", "calculation": "lattice dynamics at Γ", "values": {"highest phonon at Γ without LO–TO splitting": 282}, "minus_measured": {"highest phonon at Γ without LO–TO splitting": 15}, "vCPU_hours": 0.12, "longest_run": "Our DFT code, HSE06 DFPT Γ-point phonons with their ground state (3 atoms, 6×6×6 k-mesh): 28 s on 16 vCPUs (Intel Xeon)"}, {"method": "HSE06+D3", "program": "our DFT code", "structure_from": "HSE06+D3", "calculation": "lattice dynamics at Γ", "values": {"highest phonon at Γ without LO–TO splitting": 308}, "minus_measured": {"highest phonon at Γ without LO–TO splitting": 41}, "vCPU_hours": 0.38, "longest_run": "Our DFT code, HSE06+D3 DFPT Γ-point phonons with their ground state (3 atoms, 6×6×6 k-mesh): 86 s on 16 vCPUs (Intel Xeon)"}, {"method": "HSEsol", "program": "our DFT code", "structure_from": "HSEsol", "calculation": "lattice dynamics at Γ", "values": {"highest phonon at Γ without LO–TO splitting": 286}, "minus_measured": {"highest phonon at Γ without LO–TO splitting": 19}, "vCPU_hours": 0.6, "longest_run": "Our DFT code, HSEsol DFPT Γ-point phonons with their ground state (3 atoms, 6×6×6 k-mesh): 2.2 min on 16 vCPUs (Intel Xeon)"}, {"method": "PBE0", "program": "our DFT code", "structure_from": "PBE0", "calculation": "lattice dynamics at Γ", "values": {"highest phonon at Γ without LO–TO splitting": 283}, "minus_measured": {"highest phonon at Γ without LO–TO splitting": 16}, "vCPU_hours": 0.12, "longest_run": "Our DFT code, PBE0 DFPT Γ-point phonons with their ground state (3 atoms, 6×6×6 k-mesh): 28 s on 16 vCPUs (Intel Xeon)"}, {"method": "r²SCAN0", "program": "our DFT code", "structure_from": "r²SCAN0", "calculation": "lattice dynamics at Γ", "values": {"highest phonon at Γ without LO–TO splitting": 288}, "minus_measured": {"highest phonon at Γ without LO–TO splitting": 21}, "vCPU_hours": 0.44, "longest_run": "Our DFT code, r²SCAN0 DFPT Γ-point phonons with their ground state (3 atoms, 6×6×6 k-mesh): 99 s on 16 vCPUs (Intel Xeon)"}, {"method": "r²SCANh", "program": "our DFT code", "structure_from": "r²SCANh", "calculation": "lattice dynamics at Γ", "values": {"highest phonon at Γ without LO–TO splitting": 286}, "minus_measured": {"highest phonon at Γ without LO–TO splitting": 19}, "vCPU_hours": 0.1, "longest_run": "Our DFT code, r²SCANh DFPT Γ-point phonons with their ground state (3 atoms, 6×6×6 k-mesh): 23 s on 16 vCPUs (Intel Xeon)"}]}, "without_a_value": [{"methods": ["lattice dynamics at Γ, on r²SCAN-L in VASP", "lattice dynamics at Γ, on OFR2 in VASP"], "why": "It gave no result. The electrons did not reach self-consistency in VASP."}]}